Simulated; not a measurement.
{"formula": "VIr", "space_group": "Cmmm", "property": "cell", "units": {"volume": "Å³ per atom", "a": "Å", "b": "Å", "c": "Å"}, "notes": ["The measured volume is a single paper's, mostly at room temperature, and other papers' can differ from it by 1 or 2%.", "A calculated cell leaves out zero-point and thermal expansion, unless its method names them.", "The starting structure is a measured one from the Crystallography Open Database, with 4 atoms in the primitive cell.", "Each ground state has the lowest of a few collinear magnetic orders, which needn't be the real crystal's.", "A method without structure_from relaxed the crystal itself. Its time sums all of its runs on this crystal, with any search of magnetic orders. A method with structure_from starts from that ground state, whose runs its time leaves out, and so does one with relaxed_again_from, which then relaxes the crystal by its own method. Runs on elements and free atoms, which many crystals share, are mostly left out too. Machines differ, so like runs' times can differ severalfold. K-points are counted before symmetry."], "measured": [{"quantity": "volume", "value": 13.67, "conditions": "at an unlisted temperature", "source": "Giessen and Grant, Acta Crystallographica 18, 1080, 1965; COD 2310206"}, {"quantity": "a", "value": 5.791, "conditions": "at an unlisted temperature", "source": "Giessen and Grant, Acta Crystallographica 18, 1080, 1965; COD 2310206"}, {"quantity": "b", "value": 6.756, "conditions": "at an unlisted temperature", "source": "Giessen and Grant, Acta Crystallographica 18, 1080, 1965; COD 2310206"}, {"quantity": "c", "value": 2.796, "conditions": "at an unlisted temperature", "source": "Giessen and Grant, Acta Crystallographica 18, 1080, 1965; COD 2310206"}], "calculated": {"learned potentials": [{"method": "MACE-MPA-0 (a learned potential that was trained on PBE), at its own relaxed structure and not DFT's", "program": "UPET 0.3.1; MACE 0.3.16; ASE 3.30", "calculation": "a look by learned potentials", "values": {"volume": 13.74}, "minus_measured": {"volume": 0.07}, "vCPU_hours": 0.39, "longest_run": "The learned potentials MACE-MPA-0, PET-MAD, PET-OMat and PET-OMATPES, relaxation in each (8 atoms): 31 s on 4 vCPUs (AMD EPYC)", "time_is_shared_with": ["PET-OMATPES", "PET-OMat"]}, {"method": "PET-OMat (a learned potential that was trained on PBE), at its own relaxed structure and not DFT's", "program": "UPET 0.3.1; MACE 0.3.16; ASE 3.30", "calculation": "a look by learned potentials", "values": {"volume": 13.84}, "minus_measured": {"volume": 0.17}, "vCPU_hours": 0.39, "longest_run": "The learned potentials MACE-MPA-0, PET-MAD, PET-OMat and PET-OMATPES, relaxation in each (8 atoms): 31 s on 4 vCPUs (AMD EPYC)", "time_is_shared_with": ["PET-OMATPES", "MACE-MPA-0"]}, {"method": "PET-OMATPES (a learned potential that was trained on r²SCAN), at its own relaxed structure and not DFT's", "program": "UPET 0.3.1; MACE 0.3.16; ASE 3.30", "calculation": "a look by learned potentials", "values": {"volume": 13.64}, "minus_measured": {"volume": -0.03}, "vCPU_hours": 0.39, "longest_run": "The learned potentials MACE-MPA-0, PET-MAD, PET-OMat and PET-OMATPES, relaxation in each (8 atoms): 31 s on 4 vCPUs (AMD EPYC)", "time_is_shared_with": ["PET-OMat", "MACE-MPA-0"]}], "the local density approximation": [{"method": "LDA", "program": "our DFT code", "values": {"volume": 13.09, "a": 5.729, "b": 6.622, "c": 2.76}, "minus_measured": {"volume": -0.58, "a": -0.062, "b": -0.134, "c": -0.036}, "volume_above_measured_percent": -4.3, "magnetic_order": "none", "vCPU_hours": 0.17, "longest_run": "Our DFT code, LDA single point with band energies (4 atoms, 864 k-points, bands at 625 k-points): 15 s on 4 vCPUs (AMD EPYC)"}], "GGAs": [{"method": "AM05", "program": "VASP 6.6.1", "values": {"volume": 13.29, "a": 5.757, "b": 6.655, "c": 2.774}, "minus_measured": {"volume": -0.38, "a": -0.034, "b": -0.101, "c": -0.022}, "volume_above_measured_percent": -2.8, "magnetic_order": "none"}, {"method": "BLYP", "program": "our DFT code", "values": {"volume": 14.41, "a": 5.887, "b": 6.853, "c": 2.857}, "minus_measured": {"volume": 0.74, "a": 0.096, "b": 0.097, "c": 0.061}, "volume_above_measured_percent": 5.4, "magnetic_order": "none", "vCPU_hours": 0.17, "longest_run": "Our DFT code, BLYP single point (8 atoms, 300 k-points, spin-polarised, light settings): 15 s on 4 vCPUs (AMD EPYC)"}, {"method": "PBE", "program": "VASP 6.6.1", "values": {"volume": 13.81, "a": 5.82, "b": 6.75, "c": 2.813}, "minus_measured": {"volume": 0.14, "a": 0.029, "b": -0.006, "c": 0.017}, "volume_above_measured_percent": 1.0, "magnetic_order": "none"}, {"method": "PBE", "program": "our DFT code", "values": {"volume": 13.81, "a": 5.819, "b": 6.751, "c": 2.813}, "minus_measured": {"volume": 0.14, "a": 0.028, "b": -0.005, "c": 0.017}, "volume_above_measured_percent": 1.0, "magnetic_order": "none", "vCPU_hours": 0.16, "longest_run": "Our DFT code, PBE single point (8 atoms, 288 k-points, spin-polarised, light settings): 19 s on 4 vCPUs (AMD EPYC)"}, {"method": "PBEsol", "program": "our DFT code", "values": {"volume": 13.36, "a": 5.764, "b": 6.671, "c": 2.78}, "minus_measured": {"volume": -0.31, "a": -0.027, "b": -0.085, "c": -0.016}, "volume_above_measured_percent": -2.3, "magnetic_order": "none", "vCPU_hours": 0.14, "longest_run": "Our DFT code, PBEsol relaxation (4 atoms, 686 k-points, 7 steps): 16 s on 4 vCPUs (AMD EPYC)"}, {"method": "PBEsol", "program": "VASP 6.6.1", "values": {"volume": 13.36, "a": 5.764, "b": 6.671, "c": 2.78}, "minus_measured": {"volume": -0.31, "a": -0.027, "b": -0.085, "c": -0.016}, "volume_above_measured_percent": -2.3, "magnetic_order": "none"}, {"method": "revPBE", "program": "our DFT code", "values": {"volume": 13.98, "a": 5.838, "b": 6.78, "c": 2.824}, "minus_measured": {"volume": 0.31, "a": 0.047, "b": 0.024, "c": 0.028}, "volume_above_measured_percent": 2.2, "magnetic_order": "none", "vCPU_hours": 0.18, "longest_run": "Our DFT code, revPBE single point (8 atoms, 288 k-points, spin-polarised, light settings): 22 s on 4 vCPUs (AMD EPYC)"}, {"method": "RPBE", "program": "our DFT code", "values": {"volume": 14.04, "a": 5.846, "b": 6.791, "c": 2.829}, "minus_measured": {"volume": 0.37, "a": 0.055, "b": 0.035, "c": 0.033}, "volume_above_measured_percent": 2.7, "magnetic_order": "none", "vCPU_hours": 0.25, "longest_run": "Our DFT code, RPBE relaxation (4 atoms, 3,744 k-points, 6 steps): 22 s on 16 vCPUs (Intel Xeon)"}], "GGAs with dispersion forces": [{"method": "BEEF-vdW", "program": "VASP 6.6.1", "values": {"volume": 13.89, "a": 5.828, "b": 6.768, "c": 2.818}, "minus_measured": {"volume": 0.22, "a": 0.037, "b": 0.012, "c": 0.022}, "volume_above_measured_percent": 1.6, "magnetic_order": "none"}, {"method": "optB86b-vdW", "program": "VASP 6.6.1", "values": {"volume": 13.58, "a": 5.787, "b": 6.713, "c": 2.797}, "minus_measured": {"volume": -0.09, "a": -0.004, "b": -0.043, "c": 0.001}, "volume_above_measured_percent": -0.7, "magnetic_order": "none"}, {"method": "optB88-vdW", "program": "VASP 6.6.1", "values": {"volume": 13.81, "a": 5.814, "b": 6.752, "c": 2.814}, "minus_measured": {"volume": 0.14, "a": 0.023, "b": -0.004, "c": 0.018}, "volume_above_measured_percent": 1.0, "magnetic_order": "none"}, {"method": "PBE+D3", "program": "our DFT code", "values": {"volume": 13.4, "a": 5.763, "b": 6.681, "c": 2.783}, "minus_measured": {"volume": -0.27, "a": -0.028, "b": -0.075, "c": -0.013}, "volume_above_measured_percent": -2.0, "magnetic_order": "none", "vCPU_hours": 0.21, "longest_run": "Our DFT code, PBE+D3 single point (8 atoms, 288 k-points, spin-polarised, light settings): 16 s on 4 vCPUs (AMD EPYC)"}, {"method": "rev-vdW-DF2", "program": "VASP 6.6.1", "values": {"volume": 13.6, "a": 5.791, "b": 6.716, "c": 2.798}, "minus_measured": {"volume": -0.07, "a": 0.0, "b": -0.04, "c": 0.002}, "volume_above_measured_percent": -0.5, "magnetic_order": "none"}, {"method": "revPBE+D3", "program": "our DFT code", "values": {"volume": 13.18, "a": 5.733, "b": 6.645, "c": 2.769}, "minus_measured": {"volume": -0.49, "a": -0.058, "b": -0.111, "c": -0.027}, "volume_above_measured_percent": -3.6, "magnetic_order": "none", "vCPU_hours": 0.15, "longest_run": "Our DFT code, revPBE+D3 single point (8 atoms, 288 k-points, spin-polarised, light settings): 19 s on 4 vCPUs (AMD EPYC)"}, {"method": "rVV10", "program": "VASP 6.6.1", "values": {"volume": 14.14, "a": 5.867, "b": 6.806, "c": 2.833}, "minus_measured": {"volume": 0.47, "a": 0.076, "b": 0.05, "c": 0.037}, "volume_above_measured_percent": 3.4, "magnetic_order": "none"}, {"method": "vdW-DF-cx", "program": "VASP 6.6.1", "values": {"volume": 13.43, "a": 5.768, "b": 6.686, "c": 2.786}, "minus_measured": {"volume": -0.24, "a": -0.023, "b": -0.07, "c": -0.01}, "volume_above_measured_percent": -1.8, "magnetic_order": "none"}, {"method": "vdW-DF2", "program": "VASP 6.6.1", "values": {"volume": 14.8, "a": 5.942, "b": 6.919, "c": 2.879}, "minus_measured": {"volume": 1.13, "a": 0.151, "b": 0.163, "c": 0.083}, "volume_above_measured_percent": 8.2, "magnetic_order": "none"}, {"method": "vdW-DF3-opt2", "program": "VASP 6.6.1", "values": {"volume": 13.57, "a": 5.787, "b": 6.71, "c": 2.795}, "minus_measured": {"volume": -0.1, "a": -0.004, "b": -0.046, "c": -0.001}, "volume_above_measured_percent": -0.8, "magnetic_order": "none"}], "meta-GGAs": [{"method": "LAK", "program": "VASP 6.6.1", "values": {"volume": 14.02, "a": 5.799, "b": 6.808, "c": 2.842}, "minus_measured": {"volume": 0.35, "a": 0.008, "b": 0.052, "c": 0.046}, "volume_above_measured_percent": 2.6, "magnetic_order": "antiferromagnetic"}, {"method": "MS2", "program": "VASP 6.6.1", "notes": ["In our tests on magnetic metals, MS2's runs in VASP on one structure settled in states up to 0.17 eV per atom apart."], "values": {"volume": 13.46, "a": 5.731, "b": 6.717, "c": 2.797}, "minus_measured": {"volume": -0.21, "a": -0.06, "b": -0.039, "c": 0.001}, "volume_above_measured_percent": -1.6, "magnetic_order": "antiferromagnetic"}, {"method": "OFR2", "program": "VASP 6.6.1", "values": {"volume": 13.44, "a": 5.742, "b": 6.698, "c": 2.795}, "minus_measured": {"volume": -0.23, "a": -0.049, "b": -0.058, "c": -0.001}, "volume_above_measured_percent": -1.7, "magnetic_order": "none"}, {"method": "revTPSS", "program": "VASP 6.6.1", "values": {"volume": 13.4, "a": 5.759, "b": 6.685, "c": 2.785}, "minus_measured": {"volume": -0.27, "a": -0.032, "b": -0.071, "c": -0.011}, "volume_above_measured_percent": -2.0, "magnetic_order": "none"}, {"method": "r²SCAN", "program": "our DFT code", "values": {"volume": 13.59, "a": 5.747, "b": 6.731, "c": 2.811}, "minus_measured": {"volume": -0.08, "a": -0.044, "b": -0.025, "c": 0.015}, "volume_above_measured_percent": -0.6, "magnetic_order": "antiferromagnetic, undecided", "vCPU_hours": 1.5, "longest_run": "Our DFT code, r²SCAN relaxation (8 atoms, 2,016 k-points, spin-polarised, 7 steps): 1.8 min on 16 vCPUs (Intel Xeon)"}, {"method": "r²SCAN", "program": "VASP 6.6.1", "values": {"volume": 13.6, "a": 5.745, "b": 6.733, "c": 2.812}, "minus_measured": {"volume": -0.07, "a": -0.046, "b": -0.023, "c": 0.016}, "volume_above_measured_percent": -0.6, "magnetic_order": "antiferromagnetic, undecided"}, {"method": "r²SCAN", "program": "ABINIT 10.8.3", "values": {"volume": 13.65, "a": 5.756, "b": 6.743, "c": 2.814}, "minus_measured": {"volume": -0.02, "a": -0.035, "b": -0.013, "c": 0.018}, "volume_above_measured_percent": -0.2, "magnetic_order": "antiferromagnetic, undecided"}, {"method": "r²SCAN+D3", "program": "our DFT code", "values": {"volume": 13.39, "a": 5.72, "b": 6.694, "c": 2.797}, "minus_measured": {"volume": -0.28, "a": -0.071, "b": -0.062, "c": 0.001}, "volume_above_measured_percent": -2.1, "magnetic_order": "none", "vCPU_hours": 0.28, "longest_run": "Our DFT code, r²SCAN+D3 single point (8 atoms, 288 k-points, spin-polarised, light settings): 33 s on 4 vCPUs (AMD EPYC)"}, {"method": "r²SCAN+D4", "program": "our DFT code", "values": {"volume": 13.47, "a": 5.73, "b": 6.706, "c": 2.804}, "minus_measured": {"volume": -0.2, "a": -0.061, "b": -0.05, "c": 0.008}, "volume_above_measured_percent": -1.5, "magnetic_order": "none", "vCPU_hours": 0.24, "longest_run": "Our DFT code, r²SCAN+D4 single point (8 atoms, 288 k-points, spin-polarised, light settings): 39 s on 4 vCPUs (AMD EPYC)"}, {"method": "r²SCAN+rVV10", "program": "our DFT code", "values": {"volume": 13.46, "a": 5.729, "b": 6.707, "c": 2.803}, "minus_measured": {"volume": -0.21, "a": -0.062, "b": -0.049, "c": 0.007}, "volume_above_measured_percent": -1.5, "magnetic_order": "none", "vCPU_hours": 0.3, "longest_run": "Our DFT code, r²SCAN+rVV10 single point (4 atoms, 576 k-points, spin-polarised, light settings): 27 s on 4 vCPUs (AMD EPYC)"}, {"method": "r²SCAN-L", "program": "VASP 6.6.1", "values": {"volume": 13.77, "a": 5.791, "b": 6.754, "c": 2.817}, "minus_measured": {"volume": 0.1, "a": 0.0, "b": -0.002, "c": 0.021}, "volume_above_measured_percent": 0.7, "magnetic_order": "none"}, {"method": "SCAN", "program": "VASP 6.6.1", "values": {"volume": 13.34, "a": 5.702, "b": 6.685, "c": 2.799}, "minus_measured": {"volume": -0.33, "a": -0.089, "b": -0.071, "c": 0.003}, "volume_above_measured_percent": -2.5, "magnetic_order": "none"}], "hybrid functionals": [{"method": "B3LYP", "program": "our DFT code", "values": {"volume": 14.07, "a": 5.787, "b": 6.801, "c": 2.859}, "minus_measured": {"volume": 0.4, "a": -0.004, "b": 0.045, "c": 0.063}, "volume_above_measured_percent": 2.9, "magnetic_order": "antiferromagnetic, undecided", "vCPU_hours": 19, "longest_run": "Our DFT code, B3LYP relaxation (8 atoms, 216 k-points, spin-polarised, 8 steps): 43 min on 16 vCPUs (Intel Xeon)"}, {"method": "HSE06", "program": "our DFT code", "values": {"volume": 13.58, "a": 5.722, "b": 6.732, "c": 2.82}, "minus_measured": {"volume": -0.09, "a": -0.069, "b": -0.024, "c": 0.024}, "volume_above_measured_percent": -0.7, "magnetic_order": "antiferromagnetic, undecided", "vCPU_hours": 17, "longest_run": "Our DFT code, HSE06 relaxation (8 atoms, 216 k-points, spin-polarised, 6 steps): 37 min on 16 vCPUs (Intel Xeon)"}, {"method": "HSE06+D3", "program": "our DFT code", "values": {"volume": 12.93, "a": 5.607, "b": 6.618, "c": 2.787}, "minus_measured": {"volume": -0.74, "a": -0.184, "b": -0.138, "c": -0.009}, "volume_above_measured_percent": -5.5, "magnetic_order": "none", "vCPU_hours": 2.8, "longest_run": "Our DFT code, HSE06+D3 single point (4 atoms, 432 k-points, spin-polarised): 4.5 min on 16 vCPUs (Intel Xeon)"}, {"method": "HSEsol", "program": "our DFT code", "values": {"volume": 13.27, "a": 5.675, "b": 6.682, "c": 2.8}, "minus_measured": {"volume": -0.4, "a": -0.116, "b": -0.074, "c": 0.004}, "volume_above_measured_percent": -2.9, "magnetic_order": "antiferromagnetic, undecided", "vCPU_hours": 16, "longest_run": "Our DFT code, HSEsol single point (8 atoms, 216 k-points, spin-polarised): 29 min on 16 vCPUs (Intel Xeon)"}, {"method": "PBE0", "program": "our DFT code", "values": {"volume": 13.58, "a": 5.724, "b": 6.73, "c": 2.821}, "minus_measured": {"volume": -0.09, "a": -0.067, "b": -0.026, "c": 0.025}, "volume_above_measured_percent": -0.7, "magnetic_order": "antiferromagnetic, undecided", "vCPU_hours": 12, "longest_run": "Our DFT code, PBE0 relaxation (8 atoms, 216 k-points, spin-polarised, 6 steps): 23 min on 16 vCPUs (AMD EPYC)"}, {"method": "r²SCAN0", "program": "our DFT code", "values": {"volume": 13.56, "a": 5.727, "b": 6.707, "c": 2.825}, "minus_measured": {"volume": -0.11, "a": -0.064, "b": -0.049, "c": 0.029}, "volume_above_measured_percent": -0.8, "magnetic_order": "antiferromagnetic, undecided", "vCPU_hours": 13, "longest_run": "Our DFT code, r²SCAN0 relaxation (8 atoms, 216 k-points, spin-polarised, 8 steps): 25 min on 16 vCPUs (AMD EPYC)"}, {"method": "r²SCANh", "program": "our DFT code", "values": {"volume": 13.58, "a": 5.726, "b": 6.741, "c": 2.815}, "minus_measured": {"volume": -0.09, "a": -0.065, "b": -0.015, "c": 0.019}, "volume_above_measured_percent": -0.7, "magnetic_order": "antiferromagnetic, undecided", "vCPU_hours": 9.1, "longest_run": "Our DFT code, r²SCANh relaxation (8 atoms, 216 k-points, spin-polarised, 7 steps): 14 min on 16 vCPUs (AMD EPYC)"}]}, "without_a_value": [{"methods": ["PBE+U in our DFT code"], "why": "Our set-up doesn't run it: PBE+U's Hubbard U and elements' energies were fitted to oxides, and don't hold in an alloy."}]}